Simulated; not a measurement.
{"formula": "LaScO3", "space_group": "Pnma", "property": "cell", "units": {"volume": "Å³ per atom", "a": "Å", "b": "Å", "c": "Å"}, "notes": ["The measured volume is a single paper's, mostly at room temperature, and other papers' can differ from it by 1 or 2%.", "A calculated cell leaves out zero-point and thermal expansion, unless its method names them.", "The starting structure is a measured one from the Crystallography Open Database, with 20 atoms in the primitive cell.", "A method without structure_from relaxed the crystal itself. Its time sums all of its runs on this crystal, with any search of magnetic orders. A method with structure_from starts from that ground state, whose runs its time leaves out, and so does one with relaxed_again_from, which then relaxes the crystal by its own method. Runs on elements and free atoms, which many crystals share, are mostly left out too. Machines differ, so like runs' times can differ severalfold. K-points are counted before symmetry."], "measured": [{"quantity": "volume", "value": 13.31, "conditions": "at an unlisted temperature", "source": "Liferovich and Mitchell, Journal of Solid State Chemistry 177, 2188, 2004; COD 1532823"}, {"quantity": "a", "value": 5.791, "conditions": "at an unlisted temperature", "source": "Liferovich and Mitchell, Journal of Solid State Chemistry 177, 2188, 2004; COD 1532823"}, {"quantity": "b", "value": 8.095, "conditions": "at an unlisted temperature", "source": "Liferovich and Mitchell, Journal of Solid State Chemistry 177, 2188, 2004; COD 1532823"}, {"quantity": "c", "value": 5.68, "conditions": "at an unlisted temperature", "source": "Liferovich and Mitchell, Journal of Solid State Chemistry 177, 2188, 2004; COD 1532823"}], "calculated": {"the local density approximation": [{"method": "LDA", "program": "our DFT code", "values": {"volume": 12.72, "a": 5.71, "b": 7.962, "c": 5.595}, "minus_measured": {"volume": -0.59, "a": -0.081, "b": -0.133, "c": -0.085}, "volume_above_measured_percent": -4.5, "vCPU_hours": 0.094, "longest_run": "Our DFT code, LDA relaxation (20 atoms, 36 k-points, 5 steps): 23 s on 4 vCPUs (AMD EPYC)"}], "GGAs": [{"method": "AM05", "program": "VASP 6.6.1", "values": {"volume": 13.11, "a": 5.771, "b": 8.054, "c": 5.642}, "minus_measured": {"volume": -0.2, "a": -0.02, "b": -0.041, "c": -0.038}, "volume_above_measured_percent": -1.5}, {"method": "BLYP", "program": "our DFT code", "values": {"volume": 13.97, "a": 5.903, "b": 8.229, "c": 5.751}, "minus_measured": {"volume": 0.66, "a": 0.112, "b": 0.134, "c": 0.071}, "volume_above_measured_percent": 4.9, "vCPU_hours": 0.1, "longest_run": "Our DFT code, BLYP relaxation (20 atoms, 36 k-points, 7 steps): 20 s on 4 vCPUs (AMD EPYC)"}, {"method": "PBE", "program": "VASP 6.6.1", "values": {"volume": 13.53, "a": 5.834, "b": 8.142, "c": 5.696}, "minus_measured": {"volume": 0.22, "a": 0.043, "b": 0.047, "c": 0.016}, "volume_above_measured_percent": 1.6}, {"method": "PBE", "program": "our DFT code", "values": {"volume": 13.54, "a": 5.835, "b": 8.145, "c": 5.698}, "minus_measured": {"volume": 0.23, "a": 0.044, "b": 0.05, "c": 0.018}, "volume_above_measured_percent": 1.7, "vCPU_hours": 0.11, "longest_run": "Our DFT code, PBE single point with band energies (20 atoms, 36 k-points, bands at 72 k-points): 13 s on 16 vCPUs (AMD EPYC)"}, {"method": "PBEsol", "program": "our DFT code", "values": {"volume": 13.07, "a": 5.764, "b": 8.04, "c": 5.639}, "minus_measured": {"volume": -0.24, "a": -0.027, "b": -0.055, "c": -0.041}, "volume_above_measured_percent": -1.9, "vCPU_hours": 0.12, "longest_run": "Our DFT code, PBEsol relaxation (20 atoms, 36 k-points, 6 steps): 24 s on 4 vCPUs (AMD EPYC)"}, {"method": "PBEsol", "program": "VASP 6.6.1", "values": {"volume": 13.06, "a": 5.763, "b": 8.04, "c": 5.638}, "minus_measured": {"volume": -0.25, "a": -0.028, "b": -0.055, "c": -0.042}, "volume_above_measured_percent": -1.9}, {"method": "revPBE", "program": "our DFT code", "values": {"volume": 13.8, "a": 5.873, "b": 8.203, "c": 5.728}, "minus_measured": {"volume": 0.49, "a": 0.082, "b": 0.108, "c": 0.048}, "volume_above_measured_percent": 3.6, "vCPU_hours": 0.12, "longest_run": "Our DFT code, revPBE single point with band energies (20 atoms, 36 k-points, bands at 72 k-points): 15 s on 16 vCPUs (AMD EPYC)"}, {"method": "RPBE", "program": "our DFT code", "values": {"volume": 13.9, "a": 5.887, "b": 8.226, "c": 5.739}, "minus_measured": {"volume": 0.59, "a": 0.096, "b": 0.131, "c": 0.059}, "volume_above_measured_percent": 4.4, "vCPU_hours": 0.1, "longest_run": "Our DFT code, RPBE relaxation (20 atoms, 36 k-points, 7 steps): 19 s on 4 vCPUs (AMD EPYC)"}], "GGAs with dispersion forces": [{"method": "BEEF-vdW", "program": "VASP 6.6.1", "values": {"volume": 13.66, "a": 5.852, "b": 8.167, "c": 5.717}, "minus_measured": {"volume": 0.35, "a": 0.061, "b": 0.072, "c": 0.037}, "volume_above_measured_percent": 2.6}, {"method": "optB86b-vdW", "program": "VASP 6.6.1", "values": {"volume": 13.26, "a": 5.79, "b": 8.078, "c": 5.669}, "minus_measured": {"volume": -0.05, "a": -0.001, "b": -0.017, "c": -0.011}, "volume_above_measured_percent": -0.4}, {"method": "optB88-vdW", "program": "VASP 6.6.1", "values": {"volume": 13.39, "a": 5.812, "b": 8.104, "c": 5.686}, "minus_measured": {"volume": 0.08, "a": 0.021, "b": 0.009, "c": 0.006}, "volume_above_measured_percent": 0.6}, {"method": "PBE+D3", "program": "our DFT code", "values": {"volume": 13.26, "a": 5.792, "b": 8.082, "c": 5.666}, "minus_measured": {"volume": -0.05, "a": 0.001, "b": -0.013, "c": -0.014}, "volume_above_measured_percent": -0.4, "vCPU_hours": 0.083, "longest_run": "Our DFT code, PBE+D3 single point with band energies (20 atoms, 36 k-points, bands at 15 k-points): 12 s on 4 vCPUs (AMD EPYC)"}, {"method": "rev-vdW-DF2", "program": "VASP 6.6.1", "values": {"volume": 13.29, "a": 5.795, "b": 8.084, "c": 5.672}, "minus_measured": {"volume": -0.02, "a": 0.004, "b": -0.011, "c": -0.008}, "volume_above_measured_percent": -0.2}, {"method": "revPBE+D3", "program": "our DFT code", "values": {"volume": 13.26, "a": 5.792, "b": 8.083, "c": 5.666}, "minus_measured": {"volume": -0.05, "a": 0.001, "b": -0.012, "c": -0.014}, "volume_above_measured_percent": -0.4, "vCPU_hours": 0.1, "longest_run": "Our DFT code, revPBE+D3 relaxation (20 atoms, 36 k-points, 5 steps): 16 s on 4 vCPUs (AMD EPYC)"}, {"method": "rVV10", "program": "VASP 6.6.1", "values": {"volume": 13.66, "a": 5.851, "b": 8.161, "c": 5.723}, "minus_measured": {"volume": 0.35, "a": 0.06, "b": 0.066, "c": 0.043}, "volume_above_measured_percent": 2.6}, {"method": "vdW-DF-cx", "program": "VASP 6.6.1", "values": {"volume": 13.13, "a": 5.77, "b": 8.051, "c": 5.652}, "minus_measured": {"volume": -0.18, "a": -0.021, "b": -0.044, "c": -0.028}, "volume_above_measured_percent": -1.4}, {"method": "vdW-DF2", "program": "VASP 6.6.1", "values": {"volume": 14.17, "a": 5.928, "b": 8.266, "c": 5.784}, "minus_measured": {"volume": 0.86, "a": 0.137, "b": 0.171, "c": 0.104}, "volume_above_measured_percent": 6.4}, {"method": "vdW-DF3-opt2", "program": "VASP 6.6.1", "values": {"volume": 13.23, "a": 5.786, "b": 8.071, "c": 5.665}, "minus_measured": {"volume": -0.08, "a": -0.005, "b": -0.024, "c": -0.015}, "volume_above_measured_percent": -0.6}], "meta-GGAs": [{"method": "LAK", "program": "VASP 6.6.1", "values": {"volume": 13.65, "a": 5.841, "b": 8.171, "c": 5.72}, "minus_measured": {"volume": 0.34, "a": 0.05, "b": 0.076, "c": 0.04}, "volume_above_measured_percent": 2.5}, {"method": "MS2", "program": "VASP 6.6.1", "values": {"volume": 13.21, "a": 5.776, "b": 8.085, "c": 5.659}, "minus_measured": {"volume": -0.1, "a": -0.015, "b": -0.01, "c": -0.021}, "volume_above_measured_percent": -0.8}, {"method": "revTPSS", "program": "VASP 6.6.1", "values": {"volume": 13.32, "a": 5.795, "b": 8.094, "c": 5.681}, "minus_measured": {"volume": 0.01, "a": 0.004, "b": -0.001, "c": 0.001}, "volume_above_measured_percent": 0.1}, {"method": "r²SCAN", "program": "our DFT code", "values": {"volume": 13.32, "a": 5.796, "b": 8.097, "c": 5.678}, "minus_measured": {"volume": 0.01, "a": 0.005, "b": 0.002, "c": -0.002}, "volume_above_measured_percent": 0.1, "vCPU_hours": 0.12, "longest_run": "Our DFT code, r²SCAN relaxation (20 atoms, 36 k-points, 5 steps): 15 s on 4 vCPUs (AMD EPYC)"}, {"method": "r²SCAN", "program": "VASP 6.6.1", "values": {"volume": 13.32, "a": 5.794, "b": 8.098, "c": 5.678}, "minus_measured": {"volume": 0.01, "a": 0.003, "b": 0.003, "c": -0.002}, "volume_above_measured_percent": 0.1}, {"method": "r²SCAN", "program": "ABINIT 10.8.3", "values": {"volume": 13.39, "a": 5.805, "b": 8.109, "c": 5.69}, "minus_measured": {"volume": 0.08, "a": 0.014, "b": 0.014, "c": 0.01}, "volume_above_measured_percent": 0.6}, {"method": "r²SCAN+D3", "program": "our DFT code", "values": {"volume": 13.2, "a": 5.775, "b": 8.07, "c": 5.664}, "minus_measured": {"volume": -0.11, "a": -0.016, "b": -0.025, "c": -0.016}, "volume_above_measured_percent": -0.9, "vCPU_hours": 0.11, "longest_run": "Our DFT code, r²SCAN+D3 relaxation (20 atoms, 36 k-points, 5 steps): 17 s on 4 vCPUs (AMD EPYC)"}, {"method": "r²SCAN+D4", "program": "our DFT code", "values": {"volume": 13.22, "a": 5.779, "b": 8.076, "c": 5.667}, "minus_measured": {"volume": -0.09, "a": -0.012, "b": -0.019, "c": -0.013}, "volume_above_measured_percent": -0.7, "vCPU_hours": 0.31, "longest_run": "Our DFT code, r²SCAN+D4 single point with band energies (20 atoms, 36 k-points, bands at 72 k-points): 55 s on 16 vCPUs (Intel Xeon)"}, {"method": "r²SCAN+rVV10", "program": "our DFT code", "values": {"volume": 13.21, "a": 5.776, "b": 8.072, "c": 5.666}, "minus_measured": {"volume": -0.1, "a": -0.015, "b": -0.023, "c": -0.014}, "volume_above_measured_percent": -0.8, "vCPU_hours": 0.11, "longest_run": "Our DFT code, r²SCAN+rVV10 relaxation (20 atoms, 36 k-points, 5 steps): 17 s on 4 vCPUs (Intel Xeon 6975P-C)"}, {"method": "SCAN", "program": "VASP 6.6.1", "values": {"volume": 13.24, "a": 5.778, "b": 8.088, "c": 5.665}, "minus_measured": {"volume": -0.07, "a": -0.013, "b": -0.007, "c": -0.015}, "volume_above_measured_percent": -0.6}], "hybrid functionals": [{"method": "B3LYP", "program": "our DFT code", "values": {"volume": 13.63, "a": 5.851, "b": 8.161, "c": 5.708}, "minus_measured": {"volume": 0.32, "a": 0.06, "b": 0.066, "c": 0.028}, "volume_above_measured_percent": 2.4, "vCPU_hours": 0.38, "longest_run": "Our DFT code, B3LYP relaxation (20 atoms, 18 k-points, 5 steps): 31 s on 16 vCPUs (AMD EPYC)"}, {"method": "HSE06", "program": "our DFT code", "values": {"volume": 13.25, "a": 5.791, "b": 8.086, "c": 5.66}, "minus_measured": {"volume": -0.06, "a": 0.0, "b": -0.009, "c": -0.02}, "volume_above_measured_percent": -0.5, "vCPU_hours": 0.69, "longest_run": "Our DFT code, HSE06 relaxation (20 atoms, 18 k-points, 5 steps): 1.7 min on 16 vCPUs (Intel Xeon)"}, {"method": "HSE06", "program": "VASP 6.6.1", "values": {"volume": 13.22, "a": 5.786, "b": 8.079, "c": 5.654}, "minus_measured": {"volume": -0.09, "a": -0.005, "b": -0.016, "c": -0.026}, "volume_above_measured_percent": -0.7}, {"method": "HSE06+D3", "program": "our DFT code", "values": {"volume": 12.89, "a": 5.732, "b": 8.006, "c": 5.618}, "minus_measured": {"volume": -0.42, "a": -0.059, "b": -0.089, "c": -0.062}, "volume_above_measured_percent": -3.2, "vCPU_hours": 0.46, "longest_run": "Our DFT code, HSE06+D3 relaxation (20 atoms, 18 k-points, 5 steps): 48 s on 16 vCPUs (AMD EPYC)"}, {"method": "HSEsol", "program": "our DFT code", "values": {"volume": 12.94, "a": 5.745, "b": 8.014, "c": 5.622}, "minus_measured": {"volume": -0.37, "a": -0.046, "b": -0.081, "c": -0.058}, "volume_above_measured_percent": -2.8, "vCPU_hours": 1.5, "longest_run": "Our DFT code, HSEsol relaxation (20 atoms, 18 k-points, 6 steps): 4.1 min on 16 vCPUs (AMD EPYC)"}, {"method": "PBE0", "program": "our DFT code", "values": {"volume": 13.25, "a": 5.79, "b": 8.085, "c": 5.661}, "minus_measured": {"volume": -0.06, "a": -0.001, "b": -0.01, "c": -0.019}, "volume_above_measured_percent": -0.5, "vCPU_hours": 0.59, "longest_run": "Our DFT code, PBE0 single point with band energies (20 atoms, 24 k-points, bands at 3 k-points): 54 s on 16 vCPUs (Intel Xeon)"}, {"method": "r²SCAN0", "program": "our DFT code", "values": {"volume": 13.17, "a": 5.772, "b": 8.065, "c": 5.656}, "minus_measured": {"volume": -0.14, "a": -0.019, "b": -0.03, "c": -0.024}, "volume_above_measured_percent": -1.1, "vCPU_hours": 0.68, "longest_run": "Our DFT code, r²SCAN0 relaxation (20 atoms, 18 k-points, 6 steps): 61 s on 16 vCPUs (AMD EPYC)"}, {"method": "r²SCANh", "program": "our DFT code", "values": {"volume": 13.26, "a": 5.787, "b": 8.084, "c": 5.668}, "minus_measured": {"volume": -0.05, "a": -0.004, "b": -0.011, "c": -0.012}, "volume_above_measured_percent": -0.4, "vCPU_hours": 0.5, "longest_run": "Our DFT code, r²SCANh relaxation (20 atoms, 18 k-points, 5 steps): 53 s on 16 vCPUs (AMD EPYC)"}]}, "without_a_value": [{"methods": ["r²SCAN-L in VASP"], "why": "Our set-up doesn't run it."}, {"methods": ["OFR2 in VASP"], "why": "Our set-up doesn't run it."}]}